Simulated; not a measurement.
{"formula": "NiF2", "space_group": "P4_2/mnm", "property": "formation and cohesive energy", "units": {"formation energy": "eV per atom", "cohesive energy": "eV per atom"}, "notes": ["A measured enthalpy of formation is usually for about 298 K, and from the elements in their standard states. It includes zero-point motion and the heat that the compound and its elements take up from 0 K, which a calculated formation energy leaves out.", "The measured volume is a single paper's, mostly at room temperature, and other papers' can differ from it by 1 or 2%.", "The starting structure is a measured one from the Crystallography Open Database, with 6 atoms in the primitive cell.", "The ground states with a U are in PBE+U (U = 6.2 eV on Ni) and r²SCAN+U (U = 2.4 eV on Ni).", "Each ground state has the lowest of a few collinear magnetic orders, which needn't be the real crystal's.", "A method without structure_from relaxed the crystal itself. Its time sums all of its runs on this crystal, with any search of magnetic orders. A method with structure_from starts from that ground state, whose runs its time leaves out, and so does one with relaxed_again_from, which then relaxes the crystal by its own method. Runs on elements and free atoms, which many crystals share, are mostly left out too. Machines differ, so like runs' times can differ severalfold. K-points are counted before symmetry."], "notes_on_several_methods": [{"methods": ["B3LYP", "HSE06", "HSE06+D3", "HSEsol", "PBE0", "r²SCAN0", "r²SCANh"], "note": "Elemental Ni's magnetic order and energy are in doubt, since its d orbitals have several states. In our tests in HSE06, a ferromagnet of lower symmetry lay 0.05 eV per atom below the cubic one that was compared."}], "measured": [{"quantity": "enthalpy of formation", "value": -2.269, "conditions": "at 298 K, by fluorine bomb calorimetry, taken here to be of the form with space group P4_2/mnm", "source": "quoted by Leonidov and O'Hare, Pure and Applied Chemistry, 1992"}, {"quantity": "cohesive energy", "value": 4.3, "conditions": "as an enthalpy, which we made from the first enthalpy of formation above and the elements' measured enthalpies of atomisation at 298 K", "source": "for the elements, McBride et al., NASA Glenn Coefficients for Calculating Thermodynamic Properties of Individual Species, 2002; Cox et al., CODATA Key Values for Thermodynamics, 1989", "remark": "Vibrations, and the free atoms' spin–orbit coupling, usually put such a value below the cohesive energy that is calculated without them, most of all with light or with heavy elements."}], "calculated": {"learned potentials": [{"method": "PET-OMATPES (a learned potential that was trained on r²SCAN), at its own relaxed structure and not DFT's", "program": "UPET 0.3.1; MACE 0.3.16; ASE 3.30", "values": {"formation energy": -2.248}, "minus_measured": {"formation energy": 0.021}, "vCPU_hours": 0.21, "longest_run": "The learned potentials MACE-MPA-0, PET-MAD, PET-OMat and PET-OMATPES, relaxation in each (12 atoms): 29 s on 4 vCPUs (AMD EPYC)"}], "the local density approximation": [{"method": "LDA", "program": "our DFT code", "notes": ["Its PAW files were made for PBE, and in tests two programs' LDA formation energies typically differed by 0.01 eV per atom, and by 0.02 in oxides."], "values": {"formation energy": -1.759}, "minus_measured": {"formation energy": 0.51}, "volume_above_measured_percent": -7.3, "magnetic_order": "antiferromagnetic", "vCPU_hours": 0.33, "longest_run": "Our DFT code, LDA relaxation (12 atoms, 192 k-points, spin-polarised, 9 steps): 44 s on 4 vCPUs (AMD EPYC)"}], "GGAs": [{"method": "BLYP", "program": "our DFT code", "values": {"formation energy": -1.863}, "minus_measured": {"formation energy": 0.406}, "volume_above_measured_percent": 6.4, "magnetic_order": "antiferromagnetic", "vCPU_hours": 0.22, "longest_run": "Our DFT code, BLYP relaxation (6 atoms, 300 k-points, spin-polarised, 6 steps): 26 s on 4 vCPUs (AMD EPYC)"}, {"method": "PBE", "program": "VASP 6.6.1", "values": {"formation energy": -1.712}, "minus_measured": {"formation energy": 0.557}, "volume_above_measured_percent": 3.7, "magnetic_order": "antiferromagnetic"}, {"method": "PBE", "program": "our DFT code", "values": {"formation energy": -1.707}, "minus_measured": {"formation energy": 0.562}, "volume_above_measured_percent": 3.4, "magnetic_order": "antiferromagnetic", "vCPU_hours": 0.32, "longest_run": "Our DFT code, PBE relaxation (6 atoms, 300 k-points, spin-polarised, 5 steps): 29 s on 4 vCPUs (AMD EPYC)"}, {"method": "PBEsol", "program": "our DFT code", "values": {"formation energy": -1.639}, "minus_measured": {"formation energy": 0.63}, "volume_above_measured_percent": -2.1, "magnetic_order": "antiferromagnetic", "vCPU_hours": 0.23, "longest_run": "Our DFT code, PBEsol relaxation (12 atoms, 4×4×4 k-mesh, spin-polarised, 6 steps): 32 s on 4 vCPUs (AMD EPYC)"}, {"method": "PBEsol", "program": "VASP 6.6.1", "values": {"formation energy": -1.641}, "minus_measured": {"formation energy": 0.628}, "volume_above_measured_percent": -1.9, "magnetic_order": "antiferromagnetic"}, {"method": "revPBE", "program": "our DFT code", "values": {"formation energy": -1.627}, "minus_measured": {"formation energy": 0.642}, "volume_above_measured_percent": 7.4, "magnetic_order": "antiferromagnetic", "vCPU_hours": 0.19, "longest_run": "Our DFT code, revPBE relaxation (6 atoms, 504 k-points, spin-polarised, 4 steps): 30 s on 4 vCPUs (AMD EPYC)"}, {"method": "RPBE", "program": "our DFT code", "values": {"formation energy": -1.651}, "minus_measured": {"formation energy": 0.618}, "volume_above_measured_percent": 8.8, "magnetic_order": "antiferromagnetic", "vCPU_hours": 0.19, "longest_run": "Our DFT code, RPBE relaxation (6 atoms, 300 k-points, spin-polarised, 7 steps): 29 s on 4 vCPUs (AMD EPYC)"}], "GGAs with dispersion forces": [{"method": "BEEF-vdW", "program": "VASP 6.6.1", "values": {"formation energy": -1.86}, "minus_measured": {"formation energy": 0.409}, "volume_above_measured_percent": 6.7, "magnetic_order": "antiferromagnetic"}, {"method": "optB86b-vdW", "program": "VASP 6.6.1", "values": {"formation energy": -1.781}, "minus_measured": {"formation energy": 0.488}, "volume_above_measured_percent": 0.4, "magnetic_order": "antiferromagnetic"}, {"method": "optB88-vdW", "program": "VASP 6.6.1", "values": {"formation energy": -1.885}, "minus_measured": {"formation energy": 0.384}, "volume_above_measured_percent": 1.3, "magnetic_order": "antiferromagnetic"}, {"method": "PBE+D3", "program": "our DFT code", "caution": "Some of these results are doubtful; see the notes after them.", "values": {"formation energy": -1.678}, "minus_measured": {"formation energy": 0.591}, "volume_above_measured_percent": 1.7, "magnetic_order": "antiferromagnetic", "vCPU_hours": 0.33, "longest_run": "Our DFT code, PBE+D3 relaxation (6 atoms, 300 k-points, spin-polarised, 5 steps): 33 s on 4 vCPUs (AMD EPYC)", "notes_on_the_results": {"notes": ["D3's coefficients change steeply with this crystal's size, which may have given it a false cell, energy, modulus or magnetic order."]}}, {"method": "rev-vdW-DF2", "program": "VASP 6.6.1", "values": {"formation energy": -1.768}, "minus_measured": {"formation energy": 0.501}, "volume_above_measured_percent": 0.9, "magnetic_order": "antiferromagnetic"}, {"method": "revPBE+D3", "program": "our DFT code", "caution": "Some of these results are doubtful; see the notes after them.", "values": {"formation energy": -1.569}, "minus_measured": {"formation energy": 0.7}, "volume_above_measured_percent": 3.5, "magnetic_order": "antiferromagnetic", "vCPU_hours": 0.17, "longest_run": "Our DFT code, revPBE+D3 single point (24 atoms, 50 k-points, spin-polarised, light settings): 23 s on 4 vCPUs (Intel Xeon)", "notes_on_the_results": {"notes": ["D3's coefficients change steeply with this crystal's size, which may have given it a false cell, energy, modulus or magnetic order."]}}, {"method": "rVV10", "program": "VASP 6.6.1", "values": {"formation energy": -1.894}, "minus_measured": {"formation energy": 0.375}, "volume_above_measured_percent": 2.9, "magnetic_order": "antiferromagnetic"}, {"method": "vdW-DF-cx", "program": "VASP 6.6.1", "values": {"formation energy": -1.688}, "minus_measured": {"formation energy": 0.581}, "volume_above_measured_percent": -0.6, "magnetic_order": "antiferromagnetic"}, {"method": "vdW-DF2", "program": "VASP 6.6.1", "values": {"formation energy": -2.074}, "minus_measured": {"formation energy": 0.195}, "volume_above_measured_percent": 8.1, "magnetic_order": "antiferromagnetic"}, {"method": "vdW-DF3-opt2", "program": "VASP 6.6.1", "values": {"formation energy": -1.791}, "minus_measured": {"formation energy": 0.478}, "volume_above_measured_percent": 0.0, "magnetic_order": "antiferromagnetic"}, {"method": "BEEF-vdW, with its ensemble's spread", "program": "VASP 6.6.1", "relaxed_again_from": "r²SCAN+U", "magnetic_order_of_its_ground_state": "antiferromagnetic", "uncertainty_of_the_calculation": {"formation energy": 0.25}, "values": {"formation energy": -1.86}, "minus_measured": {"formation energy": 0.409}}], "meta-GGAs": [{"method": "LAK", "program": "VASP 6.6.1", "values": {"formation energy": -2.584}, "minus_measured": {"formation energy": -0.315}, "volume_above_measured_percent": 2.1, "magnetic_order": "antiferromagnetic"}, {"method": "MS2", "program": "VASP 6.6.1", "values": {"formation energy": -2.015}, "minus_measured": {"formation energy": 0.254}, "volume_above_measured_percent": -0.2, "magnetic_order": "antiferromagnetic"}, {"method": "OFR2", "program": "VASP 6.6.1", "notes": ["In our tests this functional took one or more elements, which it isn't run on, to energies that seem too low by over 0.1 eV per atom. A compound could do the same."], "values": {"formation energy": -1.846}, "minus_measured": {"formation energy": 0.423}, "volume_above_measured_percent": -1.8, "magnetic_order": "antiferromagnetic"}, {"method": "revTPSS", "program": "VASP 6.6.1", "notes": ["In our tests this functional took one or more elements, which it isn't run on, to energies that seem too low by over 0.1 eV per atom. A compound could do the same."], "values": {"formation energy": -1.69}, "minus_measured": {"formation energy": 0.579}, "volume_above_measured_percent": 0.8, "magnetic_order": "antiferromagnetic"}, {"method": "r²SCAN", "program": "our DFT code", "values": {"formation energy": -2.256, "cohesive energy": 4.39}, "minus_measured": {"formation energy": 0.013, "cohesive energy": 0.09}, "volume_above_measured_percent": -0.8, "magnetic_order": "antiferromagnetic", "vCPU_hours": 0.29, "longest_run": "Our DFT code, r²SCAN single point with band energies (6 atoms, 512 k-points, bands at 166 k-points, spin-polarised): 20 s on 4 vCPUs (Intel Xeon)"}, {"method": "r²SCAN", "program": "VASP 6.6.1", "values": {"formation energy": -2.272, "cohesive energy": 4.37}, "minus_measured": {"formation energy": -0.003, "cohesive energy": 0.07}, "volume_above_measured_percent": -0.5, "magnetic_order": "antiferromagnetic"}, {"method": "r²SCAN", "program": "ABINIT 10.8.3", "notes": ["With this program's PAW files, the formation energies of some oxides, nitrides and fluorides lay 0.04 to 0.07 eV per atom from another program's in tests."], "values": {"formation energy": -2.259}, "minus_measured": {"formation energy": 0.01}, "volume_above_measured_percent": -0.5, "magnetic_order": "antiferromagnetic"}, {"method": "r²SCAN+D3", "program": "our DFT code", "values": {"formation energy": -2.243}, "minus_measured": {"formation energy": 0.026}, "volume_above_measured_percent": -1.5, "magnetic_order": "antiferromagnetic", "vCPU_hours": 0.34, "longest_run": "Our DFT code, r²SCAN+D3 relaxation (6 atoms, 588 k-points, spin-polarised, 4 steps): 31 s on 16 vCPUs (Intel Xeon)"}, {"method": "r²SCAN+D4", "program": "our DFT code", "values": {"formation energy": -2.269}, "minus_measured": {"formation energy": 0.0}, "volume_above_measured_percent": -1.5, "magnetic_order": "antiferromagnetic", "vCPU_hours": 0.32, "longest_run": "Our DFT code, r²SCAN+D4 relaxation (6 atoms, 588 k-points, spin-polarised, 4 steps): 26 s on 16 vCPUs (Intel Xeon)"}, {"method": "r²SCAN+rVV10", "program": "our DFT code", "values": {"formation energy": -2.276, "cohesive energy": 4.5}, "minus_measured": {"formation energy": -0.007, "cohesive energy": 0.2}, "volume_above_measured_percent": -1.9, "magnetic_order": "antiferromagnetic", "vCPU_hours": 0.64, "longest_run": "Our DFT code, r²SCAN+rVV10 relaxation (6 atoms, 588 k-points, spin-polarised, 4 steps): 69 s on 16 vCPUs (Intel Xeon)"}, {"method": "r²SCAN-L", "program": "VASP 6.6.1", "notes": ["In our tests this functional took one or more elements, which it isn't run on, to energies that seem too low by over 0.1 eV per atom. A compound could do the same."], "values": {"formation energy": -2.036}, "minus_measured": {"formation energy": 0.233}, "volume_above_measured_percent": 0.8, "magnetic_order": "antiferromagnetic"}], "functionals with a Hubbard U": [{"method": "PBE+U", "program": "our DFT code", "is_fitted_to_such_measurements": true, "notes": ["The reference energies of O₂, F₂, Cl₂ and each metal with a U, and most values of U, were fitted to measured formation enthalpies, which may have included this crystal's."], "values": {"formation energy": -2.337}, "minus_measured": {"formation energy": -0.068}, "volume_above_measured_percent": 6.3, "magnetic_order": "antiferromagnetic", "vCPU_hours": 0.28, "longest_run": "Our DFT code, PBE+U relaxation (6 atoms, 128 k-points, spin-polarised, 6 steps): 34 s on 4 vCPUs (AMD EPYC)"}, {"method": "r²SCAN+U", "program": "our DFT code", "is_fitted_to_such_measurements": true, "notes": ["The reference energies of O₂, F₂, Cl₂ and each metal with a U, and most values of U, were fitted to measured formation enthalpies, which may have included this crystal's."], "values": {"formation energy": -2.309}, "minus_measured": {"formation energy": -0.04}, "volume_above_measured_percent": 0.2, "magnetic_order": "antiferromagnetic", "vCPU_hours": 0.33, "longest_run": "Our DFT code, r²SCAN+U single point (24 atoms, 32 k-points, spin-polarised, light settings): 23 s on 4 vCPUs (AMD EPYC)"}], "hybrid functionals": [{"method": "B3LYP", "program": "our DFT code", "values": {"formation energy": -2.505}, "minus_measured": {"formation energy": -0.236}, "volume_above_measured_percent": 3.3, "magnetic_order": "antiferromagnetic", "vCPU_hours": 1.4, "longest_run": "Our DFT code, B3LYP relaxation (6 atoms, 54 k-points, spin-polarised, 5 steps): 88 s on 16 vCPUs (Intel Xeon)"}, {"method": "HSE06", "program": "our DFT code", "values": {"formation energy": -2.482}, "minus_measured": {"formation energy": -0.213}, "volume_above_measured_percent": 1.2, "magnetic_order": "antiferromagnetic", "vCPU_hours": 1.3, "longest_run": "Our DFT code, HSE06 relaxation (6 atoms, 54 k-points, spin-polarised, 4 steps): 1.7 min on 16 vCPUs (Intel Xeon)", "notes_on_the_results": {"notes": ["Its formation energy is from fcc Ni (space group Fm-3m, antiferromagnetic in the lowest state that our search found in HSE06, unlike the real metal) and F₂ molecules."]}}, {"method": "HSE06+D3", "program": "our DFT code", "caution": "Some of these results are doubtful; see the notes after them.", "values": {"formation energy": -2.43}, "minus_measured": {"formation energy": -0.161}, "volume_above_measured_percent": -0.5, "magnetic_order": "antiferromagnetic", "vCPU_hours": 1.5, "longest_run": "Our DFT code, r²SCAN+rVV10 relaxation (6 atoms, 588 k-points, spin-polarised, 4 steps): 69 s on 16 vCPUs (Intel Xeon)", "notes_on_the_results": {"notes": ["D3's coefficients change steeply with this crystal's size, which may have given it a false cell, energy, modulus or magnetic order."]}}, {"method": "HSEsol", "program": "our DFT code", "values": {"formation energy": -2.436}, "minus_measured": {"formation energy": -0.167}, "volume_above_measured_percent": -2.8, "magnetic_order": "antiferromagnetic", "vCPU_hours": 1.4, "longest_run": "Our DFT code, HSEsol relaxation (6 atoms, 54 k-points, spin-polarised, 4 steps): 72 s on 16 vCPUs (Intel Xeon)"}, {"method": "PBE0", "program": "our DFT code", "values": {"formation energy": -2.495}, "minus_measured": {"formation energy": -0.226}, "volume_above_measured_percent": 1.0, "magnetic_order": "antiferromagnetic", "vCPU_hours": 1.3, "longest_run": "Our DFT code, PBE0 relaxation (6 atoms, 54 k-points, spin-polarised, 4 steps): 77 s on 16 vCPUs (AMD EPYC)", "notes_on_the_results": {"notes": ["Its formation energy is from fcc Ni (space group Fm-3m, antiferromagnetic in the lowest state that our search found in PBE0, unlike the real metal) and F₂ molecules."]}}, {"method": "r²SCAN0", "program": "our DFT code", "values": {"formation energy": -2.878}, "minus_measured": {"formation energy": -0.609}, "volume_above_measured_percent": -1.6, "magnetic_order": "antiferromagnetic", "vCPU_hours": 1.3, "longest_run": "Our DFT code, r²SCAN0 relaxation (6 atoms, 54 k-points, spin-polarised, 4 steps): 71 s on 16 vCPUs (AMD EPYC)", "notes_on_the_results": {"notes": ["Its formation energy is from fcc Ni (space group Fm-3m, antiferromagnetic in the lowest state that our search found in r²SCAN0, unlike the real metal) and F₂ molecules."]}}, {"method": "r²SCANh", "program": "our DFT code", "values": {"formation energy": -2.529}, "minus_measured": {"formation energy": -0.26}, "volume_above_measured_percent": -1.1, "magnetic_order": "antiferromagnetic", "vCPU_hours": 1.5, "longest_run": "Our DFT code, r²SCANh single point with band energies (6 atoms, 108 k-points, bands at 3 k-points, spin-polarised): 1.8 min on 16 vCPUs (Intel Xeon)"}], "the RPA": [{"method": "RPA", "program": "VASP 6.6.1", "structure_from": "r²SCAN+U", "magnetic_order_of_its_ground_state": "antiferromagnetic", "qualified_as": {"formation energy": "from ferromagnetic fcc Ni and F₂ molecules"}, "uncertainty_of_the_calculation": {"formation energy": 0.04, "cohesive energy": 0.21}, "notes": ["In our tests on six magnetic compounds with O, S or F and no f element, VASP's RPA missed the measured formation enthalpies by 0.05 eV per atom on average (r²SCAN by 0.08), and bound NiO 0.12 too weakly.", "The RPA's orbitals, r²SCAN's and not PBEsol's, were chosen here partly because they matched measured energies and volumes slightly better, in tests that may have included this crystal."], "values": {"formation energy": -2.13, "cohesive energy": 4.03}, "minus_measured": {"formation energy": 0.14, "cohesive energy": -0.27}}]}, "without_a_value": [{"methods": ["AM05 in VASP"], "why": "It ran, and gave no value of this that we count. Its report says: Elemental F couldn't be calculated in AM05, so there is no formation energy."}, {"methods": ["SCAN in VASP"], "why": "Our set-up doesn't run it."}, {"methods": ["AFQMC on cohesion"], "why": "Our set-up doesn't run it: This set-up of AFQMC has no energy for a free atom of Ni."}, {"methods": ["diffusion Monte Carlo on cohesion"], "why": "Our set-up doesn't run it: As it's set up here, diffusion Monte Carlo takes only an insulator without moments, and this crystal isn't one."}]}